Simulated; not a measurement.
{"formula": "NaF", "space_group": "Fm-3m", "property": "permittivity and refractive index", "units": {}, "notes": ["A static permittivity can change greatly with temperature where a phonon is soft.", "An index that is measured with visible or near-infrared light lies above its long-wavelength limit, and the more so the nearer the light is to the gap.", "The starting structure is a measured one from the Crystallography Open Database, with 2 atoms in the primitive cell.", "A method without structure_from relaxed the crystal itself. Its time sums all of its runs on this crystal, with any search of magnetic orders. A method with structure_from starts from that ground state, whose runs its time leaves out, and so does one with relaxed_again_from, which then relaxes the crystal by its own method. Runs on elements and free atoms, which many crystals share, are mostly left out too. Machines differ, so like runs' times can differ severalfold. K-points are counted before symmetry."], "measured": [{"quantity": "static permittivity", "value": 5.1, "source": "quoted by Schmidt et al., arXiv:cond-mat/0411009, 2004"}, {"quantity": "electronic permittivity", "value": 1.74, "source": "quoted by Schmidt et al., arXiv:cond-mat/0411009, 2004"}, {"quantity": "refractive index", "value": 1.326, "conditions": "for light of 589 nm", "source": "quoted by Swanson and Tatge, 1953"}], "calculated": {"the local density approximation": [{"method": "LDA", "program": "our DFT code", "structure_from": "LDA", "calculation": "the dielectric response", "qualified_as": {"refractive index": "of the electrons alone, at long wavelengths; not at the measured wavelength"}, "values": {"static permittivity": 4.64, "electronic permittivity": 1.93, "refractive index": 1.39}, "minus_measured": {"static permittivity": -0.46, "electronic permittivity": 0.19}, "vCPU_hours": 0.0011, "longest_run": "Our DFT code, LDA DFPT Γ-point phonons, permittivity and Born charges with their ground state (2 atoms, 7×7×7 k-mesh): 1 s on 4 vCPUs (Intel Xeon)"}], "GGAs": [{"method": "BLYP", "program": "our DFT code", "structure_from": "BLYP", "calculation": "the dielectric response", "qualified_as": {"refractive index": "of the electrons alone, at long wavelengths; not at the measured wavelength"}, "values": {"static permittivity": 5.67, "electronic permittivity": 1.84, "refractive index": 1.36}, "minus_measured": {"static permittivity": 0.57, "electronic permittivity": 0.1}, "vCPU_hours": 0.0022, "longest_run": "Our DFT code, BLYP DFPT Γ-point phonons, permittivity and Born charges with their ground state (2 atoms, 7×7×7 k-mesh): 2 s on 4 vCPUs (Intel Xeon)"}, {"method": "PBE", "program": "our DFT code", "structure_from": "PBE", "calculation": "the dielectric response", "qualified_as": {"refractive index": "of the electrons alone, at long wavelengths; not at the measured wavelength"}, "values": {"static permittivity": 5.63, "electronic permittivity": 1.86, "refractive index": 1.36}, "minus_measured": {"static permittivity": 0.53, "electronic permittivity": 0.12}, "vCPU_hours": 0.0022, "longest_run": "Our DFT code, PBE DFPT Γ-point phonons, permittivity and Born charges with their ground state (2 atoms, 7×7×7 k-mesh): 2 s on 4 vCPUs (Intel Xeon)"}, {"method": "PBEsol", "program": "our DFT code", "structure_from": "PBEsol", "calculation": "the dielectric response", "qualified_as": {"refractive index": "of the electrons alone, at long wavelengths; not at the measured wavelength"}, "values": {"static permittivity": 5.29, "electronic permittivity": 1.9, "refractive index": 1.38}, "minus_measured": {"static permittivity": 0.19, "electronic permittivity": 0.16}, "vCPU_hours": 0.0022, "longest_run": "Our DFT code, PBEsol DFPT Γ-point phonons, permittivity and Born charges with their ground state (2 atoms, 7×7×7 k-mesh): 2 s on 4 vCPUs (Intel Xeon)"}, {"method": "PBEsol", "program": "our DFT code", "structure_from": "r²SCAN", "calculation": "the electrons' response", "qualified_as": {"electronic permittivity": "on the structure from r²SCAN", "refractive index": "on the structure from r²SCAN, of the electrons alone, at long wavelengths; not at the measured wavelength"}, "values": {"electronic permittivity": 1.9, "refractive index": 1.38}, "minus_measured": {"electronic permittivity": 0.16}, "vCPU_hours": 0.0033, "longest_run": "Our DFT code, PBEsol single point (2 atoms, 7×7×7 k-mesh): 2 s on 4 vCPUs (Intel Xeon)"}, {"method": "revPBE", "program": "our DFT code", "structure_from": "revPBE", "calculation": "the dielectric response", "qualified_as": {"refractive index": "of the electrons alone, at long wavelengths; not at the measured wavelength"}, "values": {"static permittivity": 6.4, "electronic permittivity": 1.82, "refractive index": 1.35}, "minus_measured": {"static permittivity": 1.3, "electronic permittivity": 0.08}, "vCPU_hours": 0.0067, "longest_run": "Our DFT code, revPBE DFPT Γ-point phonons, permittivity and Born charges with their ground state (2 atoms, 7×7×7 k-mesh): 6 s on 4 vCPUs (Intel Xeon)"}, {"method": "RPBE", "program": "our DFT code", "structure_from": "RPBE", "calculation": "the dielectric response", "qualified_as": {"refractive index": "of the electrons alone, at long wavelengths; not at the measured wavelength"}, "values": {"static permittivity": 6.45, "electronic permittivity": 1.82, "refractive index": 1.35}, "minus_measured": {"static permittivity": 1.35, "electronic permittivity": 0.08}, "vCPU_hours": 0.0022, "longest_run": "Our DFT code, RPBE DFPT Γ-point phonons, permittivity and Born charges with their ground state (2 atoms, 7×7×7 k-mesh): 2 s on 4 vCPUs (Intel Xeon)"}], "GGAs with dispersion forces": [{"method": "PBE+D3", "program": "our DFT code", "structure_from": "PBE+D3", "calculation": "the dielectric response", "qualified_as": {"refractive index": "of the electrons alone, at long wavelengths; not at the measured wavelength"}, "values": {"static permittivity": 4.99, "electronic permittivity": 1.87, "refractive index": 1.37}, "minus_measured": {"static permittivity": -0.11, "electronic permittivity": 0.13}, "vCPU_hours": 0.0022, "longest_run": "Our DFT code, PBE+D3 DFPT Γ-point phonons, permittivity and Born charges with their ground state (2 atoms, 7×7×7 k-mesh): 2 s on 4 vCPUs (Intel Xeon)"}, {"method": "revPBE+D3", "program": "our DFT code", "structure_from": "revPBE+D3", "calculation": "the dielectric response", "qualified_as": {"refractive index": "of the electrons alone, at long wavelengths; not at the measured wavelength"}, "values": {"static permittivity": 5.01, "electronic permittivity": 1.85, "refractive index": 1.36}, "minus_measured": {"static permittivity": -0.09, "electronic permittivity": 0.11}, "vCPU_hours": 0.0022, "longest_run": "Our DFT code, revPBE+D3 DFPT Γ-point phonons, permittivity and Born charges with their ground state (2 atoms, 7×7×7 k-mesh): 2 s on 4 vCPUs (Intel Xeon)"}], "meta-GGAs": [{"method": "r²SCAN", "program": "our DFT code", "structure_from": "r²SCAN", "calculation": "the dielectric response", "qualified_as": {"refractive index": "of the electrons alone, at long wavelengths; not at the measured wavelength"}, "values": {"static permittivity": 4.68, "electronic permittivity": 1.82, "refractive index": 1.35}, "minus_measured": {"static permittivity": -0.42, "electronic permittivity": 0.08}, "vCPU_hours": 0.01, "longest_run": "Our DFT code, r²SCAN DFPT Γ-point phonons, permittivity and Born charges with their ground state (2 atoms, 7×7×7 k-mesh): 9 s on 4 vCPUs (Intel Xeon)"}, {"method": "r²SCAN", "program": "VASP 6.6.1", "structure_from": "r²SCAN", "calculation": "the dielectric response", "qualified_as": {"refractive index": "of the electrons alone, at long wavelengths; not at the measured wavelength"}, "notes": ["VASP calculated the response to a field from finite fields, and the vibrations at Γ from displacements in r²SCAN, for the crystal as our DFT code relaxed it."], "values": {"static permittivity": 4.59, "electronic permittivity": 1.81, "refractive index": 1.34}, "minus_measured": {"static permittivity": -0.51, "electronic permittivity": 0.07}}, {"method": "r²SCAN", "program": "our DFT code", "structure_from": "r²SCAN+rVV10", "calculation": "the dielectric response", "qualified_as": {"refractive index": "of the electrons alone, at long wavelengths; not at the measured wavelength"}, "values": {"electronic permittivity": 1.82, "refractive index": 1.35}, "minus_measured": {"electronic permittivity": 0.08}, "vCPU_hours": 0.017, "longest_run": "Our DFT code, r²SCAN+rVV10 finite-difference Γ-point phonons with their ground state (2 atoms, 7×7×7 k-mesh): 13 s on 4 vCPUs (Intel Xeon)", "time_is_shared_with": ["r²SCAN+rVV10"]}, {"method": "r²SCAN", "program": "our DFT code", "structure_from": "r²SCAN+D4", "calculation": "the dielectric response", "qualified_as": {"refractive index": "of the electrons alone, at long wavelengths; not at the measured wavelength"}, "values": {"electronic permittivity": 1.82, "refractive index": 1.35}, "minus_measured": {"electronic permittivity": 0.08}, "vCPU_hours": 0.0067, "longest_run": "Our DFT code, r²SCAN+D4 finite-difference Γ-point phonons with their ground state (2 atoms, 7×7×7 k-mesh): 4 s on 4 vCPUs (Intel Xeon)", "time_is_shared_with": ["r²SCAN+D4"]}, {"method": "r²SCAN with independent particles and r²SCAN's gap", "program": "our DFT code", "structure_from": "r²SCAN", "calculation": "an absorption spectrum", "values": {"electronic permittivity": 1.83}, "minus_measured": {"electronic permittivity": 0.09}, "vCPU_hours": 0.012, "longest_run": "Our DFT code, r²SCAN single point with independent-particle optics (2 atoms, 9×9×9 k-mesh, 8 empty bands): 7 s on 4 vCPUs (Intel Xeon)", "time_is_shared_with": ["r²SCAN with independent particles and r²SCAN's gap, at 589 nm", "r²SCAN with independent particles and r²SCAN's gap, at long wavelengths"]}, {"method": "r²SCAN with independent particles and r²SCAN's gap, at 589 nm", "program": "our DFT code", "structure_from": "r²SCAN", "calculation": "an absorption spectrum", "values": {"refractive index": 1.36}, "minus_measured": {"refractive index": 0.03}, "vCPU_hours": 0.012, "longest_run": "Our DFT code, r²SCAN single point with independent-particle optics (2 atoms, 9×9×9 k-mesh, 8 empty bands): 7 s on 4 vCPUs (Intel Xeon)", "time_is_shared_with": ["r²SCAN with independent particles and r²SCAN's gap", "r²SCAN with independent particles and r²SCAN's gap, at long wavelengths"]}, {"method": "r²SCAN with independent particles and r²SCAN's gap, at long wavelengths", "program": "our DFT code", "structure_from": "r²SCAN", "calculation": "an absorption spectrum", "qualified_as": {"refractive index": "not at the measured wavelength"}, "values": {"refractive index": 1.35}, "vCPU_hours": 0.012, "longest_run": "Our DFT code, r²SCAN single point with independent-particle optics (2 atoms, 9×9×9 k-mesh, 8 empty bands): 7 s on 4 vCPUs (Intel Xeon)", "time_is_shared_with": ["r²SCAN with independent particles and r²SCAN's gap", "r²SCAN with independent particles and r²SCAN's gap, at 589 nm"]}, {"method": "r²SCAN+D3", "program": "our DFT code", "structure_from": "r²SCAN+D3", "calculation": "the dielectric response", "qualified_as": {"refractive index": "of the electrons alone, at long wavelengths; not at the measured wavelength"}, "values": {"static permittivity": 4.45, "electronic permittivity": 1.82, "refractive index": 1.35}, "minus_measured": {"static permittivity": -0.65, "electronic permittivity": 0.08}, "vCPU_hours": 0.0033, "longest_run": "Our DFT code, r²SCAN+D3 DFPT Γ-point phonons, permittivity and Born charges with their ground state (2 atoms, 7×7×7 k-mesh): 3 s on 4 vCPUs (Intel Xeon)"}, {"method": "r²SCAN+D4", "program": "our DFT code", "structure_from": "r²SCAN+D4", "calculation": "the dielectric response", "values": {"static permittivity": 4.61}, "minus_measured": {"static permittivity": -0.49}, "vCPU_hours": 0.0067, "longest_run": "Our DFT code, r²SCAN+D4 finite-difference Γ-point phonons with their ground state (2 atoms, 7×7×7 k-mesh): 4 s on 4 vCPUs (Intel Xeon)", "time_is_shared_with": ["r²SCAN"]}, {"method": "r²SCAN+rVV10", "program": "our DFT code", "structure_from": "r²SCAN+rVV10", "calculation": "the dielectric response", "values": {"static permittivity": 4.49}, "minus_measured": {"static permittivity": -0.61}, "vCPU_hours": 0.017, "longest_run": "Our DFT code, r²SCAN+rVV10 finite-difference Γ-point phonons with their ground state (2 atoms, 7×7×7 k-mesh): 13 s on 4 vCPUs (Intel Xeon)", "time_is_shared_with": ["r²SCAN"]}], "hybrid functionals": [{"method": "B3LYP", "program": "our DFT code", "structure_from": "B3LYP", "calculation": "the dielectric response", "qualified_as": {"refractive index": "of the electrons alone, at long wavelengths; not at the measured wavelength"}, "values": {"static permittivity": 5.21, "electronic permittivity": 1.77, "refractive index": 1.33}, "minus_measured": {"static permittivity": 0.11, "electronic permittivity": 0.03}, "vCPU_hours": 0.084, "longest_run": "Our DFT code, B3LYP DFPT Γ-point phonons with their ground state (2 atoms, 7×7×7 k-mesh): 14 s on 16 vCPUs (Intel Xeon)"}, {"method": "HSE06", "program": "our DFT code", "structure_from": "HSE06", "calculation": "the dielectric response", "qualified_as": {"refractive index": "of the electrons alone, at long wavelengths; not at the measured wavelength"}, "values": {"static permittivity": 5.23, "electronic permittivity": 1.77, "refractive index": 1.33}, "minus_measured": {"static permittivity": 0.13, "electronic permittivity": 0.03}, "vCPU_hours": 0.062, "longest_run": "Our DFT code, HSE06 DFPT Γ-point phonons with their ground state (2 atoms, 7×7×7 k-mesh): 9 s on 16 vCPUs (Intel Xeon)"}, {"method": "HSE06", "program": "our DFT code", "structure_from": "r²SCAN", "calculation": "the electrons' response", "qualified_as": {"electronic permittivity": "on the structure from r²SCAN", "refractive index": "on the structure from r²SCAN, of the electrons alone, at long wavelengths; not at the measured wavelength"}, "values": {"electronic permittivity": 1.78, "refractive index": 1.33}, "minus_measured": {"electronic permittivity": 0.04}, "vCPU_hours": 0.022, "longest_run": "Our DFT code, HSE06 DFPT permittivity and Born charges with their ground state (2 atoms, 5×5×5 k-mesh): 3 s on 16 vCPUs (Intel Xeon)"}, {"method": "HSE06+D3", "program": "our DFT code", "structure_from": "HSE06+D3", "calculation": "the dielectric response", "qualified_as": {"refractive index": "of the electrons alone, at long wavelengths; not at the measured wavelength"}, "values": {"static permittivity": 4.53, "electronic permittivity": 1.78, "refractive index": 1.34}, "minus_measured": {"static permittivity": -0.57, "electronic permittivity": 0.04}, "vCPU_hours": 0.08, "longest_run": "Our DFT code, HSE06 DFPT permittivity and Born charges with their ground state (2 atoms, 5×5×5 k-mesh): 9 s on 16 vCPUs (Intel Xeon)"}, {"method": "HSEsol", "program": "our DFT code", "structure_from": "HSEsol", "calculation": "the dielectric response", "qualified_as": {"refractive index": "of the electrons alone, at long wavelengths; not at the measured wavelength"}, "values": {"static permittivity": 4.99, "electronic permittivity": 1.79, "refractive index": 1.34}, "minus_measured": {"static permittivity": -0.11, "electronic permittivity": 0.05}, "vCPU_hours": 0.11, "longest_run": "Our DFT code, HSEsol DFPT permittivity and Born charges with their ground state (2 atoms, 5×5×5 k-mesh): 12 s on 16 vCPUs (Intel Xeon)"}, {"method": "PBE0", "program": "our DFT code", "structure_from": "PBE0", "calculation": "the dielectric response", "qualified_as": {"refractive index": "of the electrons alone, at long wavelengths; not at the measured wavelength"}, "values": {"static permittivity": 5.22, "electronic permittivity": 1.77, "refractive index": 1.33}, "minus_measured": {"static permittivity": 0.12, "electronic permittivity": 0.03}, "vCPU_hours": 0.067, "longest_run": "Our DFT code, PBE0 DFPT Γ-point phonons with their ground state (2 atoms, 7×7×7 k-mesh): 10 s on 16 vCPUs (Intel Xeon)"}, {"method": "r²SCAN with independent particles and HSE06's gap", "program": "our DFT code", "structure_from": "r²SCAN", "calculation": "an absorption spectrum", "values": {"electronic permittivity": 1.76}, "minus_measured": {"electronic permittivity": 0.02}, "vCPU_hours": 0.016, "longest_run": "Our DFT code, r²SCAN single point with independent-particle optics (2 atoms, 9×9×9 k-mesh, 1 k-point for the optics, 6 empty bands): 4 s on 4 vCPUs (Intel Xeon)", "time_is_shared_with": ["r²SCAN with independent particles and HSE06's gap, at 589 nm", "r²SCAN with independent particles and HSE06's gap, at long wavelengths"]}, {"method": "r²SCAN with independent particles and HSE06's gap, at 589 nm", "program": "our DFT code", "structure_from": "r²SCAN", "calculation": "an absorption spectrum", "values": {"refractive index": 1.33}, "minus_measured": {"refractive index": 0.0}, "vCPU_hours": 0.016, "longest_run": "Our DFT code, r²SCAN single point with independent-particle optics (2 atoms, 9×9×9 k-mesh, 1 k-point for the optics, 6 empty bands): 4 s on 4 vCPUs (Intel Xeon)", "time_is_shared_with": ["r²SCAN with independent particles and HSE06's gap", "r²SCAN with independent particles and HSE06's gap, at long wavelengths"]}, {"method": "r²SCAN with independent particles and HSE06's gap, at long wavelengths", "program": "our DFT code", "structure_from": "r²SCAN", "calculation": "an absorption spectrum", "qualified_as": {"refractive index": "not at the measured wavelength"}, "values": {"refractive index": 1.33}, "vCPU_hours": 0.016, "longest_run": "Our DFT code, r²SCAN single point with independent-particle optics (2 atoms, 9×9×9 k-mesh, 1 k-point for the optics, 6 empty bands): 4 s on 4 vCPUs (Intel Xeon)", "time_is_shared_with": ["r²SCAN with independent particles and HSE06's gap", "r²SCAN with independent particles and HSE06's gap, at 589 nm"]}, {"method": "r²SCAN0", "program": "our DFT code", "structure_from": "r²SCAN0", "calculation": "the dielectric response", "qualified_as": {"refractive index": "of the electrons alone, at long wavelengths; not at the measured wavelength"}, "values": {"static permittivity": 4.57, "electronic permittivity": 1.75, "refractive index": 1.32}, "minus_measured": {"static permittivity": -0.53, "electronic permittivity": 0.01}, "vCPU_hours": 0.067, "longest_run": "Our DFT code, r²SCAN0 DFPT Γ-point phonons with their ground state (2 atoms, 7×7×7 k-mesh): 9 s on 16 vCPUs (Intel Xeon)"}, {"method": "r²SCANh", "program": "our DFT code", "structure_from": "r²SCANh", "calculation": "the dielectric response", "qualified_as": {"refractive index": "of the electrons alone, at long wavelengths; not at the measured wavelength"}, "values": {"static permittivity": 4.63, "electronic permittivity": 1.79, "refractive index": 1.34}, "minus_measured": {"static permittivity": -0.47, "electronic permittivity": 0.05}, "vCPU_hours": 0.067, "longest_run": "Our DFT code, r²SCANh DFPT Γ-point phonons with their ground state (2 atoms, 7×7×7 k-mesh): 10 s on 16 vCPUs (Intel Xeon)"}], "GW and the Bethe–Salpeter equation": [{"method": "r²SCAN with independent particles and G₀W₀'s gap", "program": "our DFT code", "structure_from": "r²SCAN", "calculation": "an absorption spectrum", "values": {"electronic permittivity": 1.66}, "minus_measured": {"electronic permittivity": -0.08}, "vCPU_hours": 0.11, "longest_run": "Our DFT code, G₀W₀@r²SCAN quasiparticle energies with their ground state (2 atoms, 16 k-points, 817 bands, 600 eV screening cutoff): 40 s on 4 vCPUs (Intel Xeon)", "time_is_shared_with": ["r²SCAN with independent particles and G₀W₀'s gap, at 589 nm", "r²SCAN with independent particles and G₀W₀'s gap, at long wavelengths"]}, {"method": "r²SCAN with independent particles and G₀W₀'s gap, at 589 nm", "program": "our DFT code", "structure_from": "r²SCAN", "calculation": "an absorption spectrum", "notes": ["A shift to G₀W₀'s gap, with no excitons to draw the absorption back down, tends to make the index and its dispersion too low, most where the gap is wide."], "values": {"refractive index": 1.29}, "minus_measured": {"refractive index": -0.04}, "vCPU_hours": 0.11, "longest_run": "Our DFT code, G₀W₀@r²SCAN quasiparticle energies with their ground state (2 atoms, 16 k-points, 817 bands, 600 eV screening cutoff): 40 s on 4 vCPUs (Intel Xeon)", "time_is_shared_with": ["r²SCAN with independent particles and G₀W₀'s gap", "r²SCAN with independent particles and G₀W₀'s gap, at long wavelengths"]}, {"method": "r²SCAN with independent particles and G₀W₀'s gap, at long wavelengths", "program": "our DFT code", "structure_from": "r²SCAN", "calculation": "an absorption spectrum", "qualified_as": {"refractive index": "not at the measured wavelength"}, "notes": ["A shift to G₀W₀'s gap, with no excitons to draw the absorption back down, tends to make the index and its dispersion too low, most where the gap is wide."], "values": {"refractive index": 1.29}, "vCPU_hours": 0.11, "longest_run": "Our DFT code, G₀W₀@r²SCAN quasiparticle energies with their ground state (2 atoms, 16 k-points, 817 bands, 600 eV screening cutoff): 40 s on 4 vCPUs (Intel Xeon)", "time_is_shared_with": ["r²SCAN with independent particles and G₀W₀'s gap", "r²SCAN with independent particles and G₀W₀'s gap, at 589 nm"]}]}}